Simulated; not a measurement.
{"formula": "NbB", "space_group": "Cmcm", "property": "Sommerfeld coefficient", "units": {"Sommerfeld coefficient": "mJ/(mol K²)"}, "notes": ["A measured coefficient includes the enhancement of the electrons' mass by phonons and by spin fluctuations.", "The measured volume is a single paper's, mostly at room temperature, and other papers' can differ from it by 1 or 2%.", "A value from a ground state's bands leaves out spin–orbit coupling.", "The starting structure is a measured one from the Crystallography Open Database, with 4 atoms in the primitive cell.", "A method without structure_from relaxed the crystal itself. Its time sums all of its runs on this crystal, with any search of magnetic orders. A method with structure_from starts from that ground state, whose runs its time leaves out, and so does one with relaxed_again_from, which then relaxes the crystal by its own method. Runs on elements and free atoms, which many crystals share, are mostly left out too. Machines differ, so like runs' times can differ severalfold. K-points are counted before symmetry."], "measured": [{"quantity": "Sommerfeld coefficient", "value": 1.39, "conditions": "roughly", "source": "quoted by Abud et al., arXiv:1708.08570, 2017"}], "calculated": {"the local density approximation": [{"method": "LDA's bands alone, averaged over about 0.1 eV", "program": "our DFT code", "values": {"Sommerfeld coefficient": 1.15}, "minus_measured": {"Sommerfeld coefficient": -0.24}, "volume_above_measured_percent": -3.1, "vCPU_hours": 0.087, "longest_run": "Our DFT code, LDA relaxation (4 atoms, 4,800 k-points, 7 steps): 13 s on 16 vCPUs (AMD EPYC)"}], "GGAs": [{"method": "AM05's bands alone, averaged over about 0.1 eV", "program": "VASP 6.6.1", "values": {"Sommerfeld coefficient": 1.12}, "minus_measured": {"Sommerfeld coefficient": -0.27}, "volume_above_measured_percent": -1.8}, {"method": "BLYP's bands alone, averaged over about 0.1 eV", "program": "our DFT code", "values": {"Sommerfeld coefficient": 1.25}, "minus_measured": {"Sommerfeld coefficient": -0.14}, "volume_above_measured_percent": 4.0, "vCPU_hours": 0.13, "longest_run": "Our DFT code, BLYP relaxation (4 atoms, 4,500 k-points, 7 steps): 21 s on 16 vCPUs (Intel Xeon)"}, {"method": "PBE's bands alone, averaged over about 0.1 eV", "program": "our DFT code", "values": {"Sommerfeld coefficient": 1.18}, "minus_measured": {"Sommerfeld coefficient": -0.21}, "volume_above_measured_percent": 0.8, "vCPU_hours": 0.098, "longest_run": "Our DFT code, PBE relaxation (4 atoms, 4,400 k-points, 7 steps): 16 s on 16 vCPUs (AMD EPYC)"}, {"method": "PBEsol's bands alone, averaged over about 0.1 eV", "program": "our DFT code", "values": {"Sommerfeld coefficient": 1.14}, "minus_measured": {"Sommerfeld coefficient": -0.25}, "volume_above_measured_percent": -1.4, "vCPU_hours": 0.097, "longest_run": "Our DFT code, PBEsol relaxation (4 atoms, 4,480 k-points, 5 steps): 15 s on 16 vCPUs (AMD EPYC)"}, {"method": "revPBE's bands alone, averaged over about 0.1 eV", "program": "our DFT code", "values": {"Sommerfeld coefficient": 1.19}, "minus_measured": {"Sommerfeld coefficient": -0.2}, "volume_above_measured_percent": 1.8, "vCPU_hours": 0.09, "longest_run": "Our DFT code, revPBE relaxation (4 atoms, 4,500 k-points, 6 steps): 12 s on 16 vCPUs (AMD EPYC)"}, {"method": "RPBE's bands alone, averaged over about 0.1 eV", "program": "our DFT code", "values": {"Sommerfeld coefficient": 1.19}, "minus_measured": {"Sommerfeld coefficient": -0.2}, "volume_above_measured_percent": 2.1, "vCPU_hours": 0.12, "longest_run": "Our DFT code, RPBE relaxation (4 atoms, 4,500 k-points, 6 steps): 18 s on 16 vCPUs (Intel Xeon)"}], "GGAs with dispersion forces": [{"method": "BEEF-vdW's bands alone, averaged over about 0.1 eV", "program": "VASP 6.6.1", "values": {"Sommerfeld coefficient": 1.17}, "minus_measured": {"Sommerfeld coefficient": -0.22}, "volume_above_measured_percent": 0.8}, {"method": "optB86b-vdW's bands alone, averaged over about 0.1 eV", "program": "VASP 6.6.1", "values": {"Sommerfeld coefficient": 1.15}, "minus_measured": {"Sommerfeld coefficient": -0.24}, "volume_above_measured_percent": 0.0}, {"method": "optB88-vdW's bands alone, averaged over about 0.1 eV", "program": "VASP 6.6.1", "values": {"Sommerfeld coefficient": 1.18}, "minus_measured": {"Sommerfeld coefficient": -0.21}, "volume_above_measured_percent": 1.1}, {"method": "PBE+D3's bands alone, averaged over about 0.1 eV", "program": "our DFT code", "values": {"Sommerfeld coefficient": 1.14}, "minus_measured": {"Sommerfeld coefficient": -0.25}, "volume_above_measured_percent": -2.1, "vCPU_hours": 0.096, "longest_run": "Our DFT code, PBE+D3 relaxation (4 atoms, 4,480 k-points, 5 steps): 14 s on 16 vCPUs (AMD EPYC)"}, {"method": "rev-vdW-DF2's bands alone, averaged over about 0.1 eV", "program": "VASP 6.6.1", "values": {"Sommerfeld coefficient": 1.15}, "minus_measured": {"Sommerfeld coefficient": -0.24}, "volume_above_measured_percent": 0.0}, {"method": "revPBE+D3's bands alone, averaged over about 0.1 eV", "program": "our DFT code", "values": {"Sommerfeld coefficient": 1.13}, "minus_measured": {"Sommerfeld coefficient": -0.26}, "volume_above_measured_percent": -3.6, "vCPU_hours": 0.099, "longest_run": "Our DFT code, revPBE+D3 relaxation (4 atoms, 864 k-points, 8 steps): 17 s on 4 vCPUs (Intel Xeon)"}, {"method": "rVV10's bands alone, averaged over about 0.1 eV", "program": "VASP 6.6.1", "values": {"Sommerfeld coefficient": 1.18}, "minus_measured": {"Sommerfeld coefficient": -0.21}, "volume_above_measured_percent": 2.1}, {"method": "vdW-DF-cx's bands alone, averaged over about 0.1 eV", "program": "VASP 6.6.1", "values": {"Sommerfeld coefficient": 1.14}, "minus_measured": {"Sommerfeld coefficient": -0.25}, "volume_above_measured_percent": -0.6}, {"method": "vdW-DF2's bands alone, averaged over about 0.1 eV", "program": "VASP 6.6.1", "values": {"Sommerfeld coefficient": 1.31}, "minus_measured": {"Sommerfeld coefficient": -0.08}, "volume_above_measured_percent": 5.1}, {"method": "vdW-DF3-opt2's bands alone, averaged over about 0.1 eV", "program": "VASP 6.6.1", "values": {"Sommerfeld coefficient": 1.15}, "minus_measured": {"Sommerfeld coefficient": -0.24}, "volume_above_measured_percent": -0.3}], "meta-GGAs": [{"method": "LAK's bands alone, averaged over about 0.1 eV", "program": "VASP 6.6.1", "values": {"Sommerfeld coefficient": 1.1}, "minus_measured": {"Sommerfeld coefficient": -0.29}, "volume_above_measured_percent": 2.7}, {"method": "MS2's bands alone, averaged over about 0.1 eV", "program": "VASP 6.6.1", "values": {"Sommerfeld coefficient": 1.12}, "minus_measured": {"Sommerfeld coefficient": -0.27}, "volume_above_measured_percent": -0.6}, {"method": "revTPSS's bands alone, averaged over about 0.1 eV", "program": "VASP 6.6.1", "values": {"Sommerfeld coefficient": 1.12}, "minus_measured": {"Sommerfeld coefficient": -0.27}, "volume_above_measured_percent": -0.8}, {"method": "r²SCAN's bands alone, averaged over about 0.1 eV", "program": "our DFT code", "values": {"Sommerfeld coefficient": 1.1}, "minus_measured": {"Sommerfeld coefficient": -0.29}, "volume_above_measured_percent": 0.3, "vCPU_hours": 0.17, "longest_run": "Our DFT code, r²SCAN relaxation (4 atoms, 864 k-points, 6 steps): 23 s on 4 vCPUs (Intel Xeon)"}, {"method": "r²SCAN's bands alone, averaged over about 0.1 eV", "program": "VASP 6.6.1", "values": {"Sommerfeld coefficient": 1.08}, "minus_measured": {"Sommerfeld coefficient": -0.31}, "volume_above_measured_percent": 0.3}, {"method": "r²SCAN+D3's bands alone, averaged over about 0.1 eV", "program": "our DFT code", "values": {"Sommerfeld coefficient": 1.08}, "minus_measured": {"Sommerfeld coefficient": -0.31}, "volume_above_measured_percent": -1.0, "vCPU_hours": 0.18, "longest_run": "Our DFT code, r²SCAN+D3 relaxation (4 atoms, 864 k-points, 8 steps): 28 s on 4 vCPUs (Intel Xeon)"}, {"method": "r²SCAN+D4's bands alone, averaged over about 0.1 eV", "program": "our DFT code", "values": {"Sommerfeld coefficient": 1.09}, "minus_measured": {"Sommerfeld coefficient": -0.3}, "volume_above_measured_percent": -0.4, "vCPU_hours": 0.18, "longest_run": "Our DFT code, r²SCAN+D4 relaxation (4 atoms, 4,480 k-points, 6 steps): 27 s on 16 vCPUs (Intel Xeon)"}, {"method": "r²SCAN+rVV10's bands alone, averaged over about 0.1 eV", "program": "our DFT code", "values": {"Sommerfeld coefficient": 1.09}, "minus_measured": {"Sommerfeld coefficient": -0.3}, "volume_above_measured_percent": -0.2, "vCPU_hours": 0.18, "longest_run": "Our DFT code, r²SCAN+rVV10 relaxation (4 atoms, 4,400 k-points, 7 steps): 26 s on 16 vCPUs (AMD EPYC)"}, {"method": "SCAN's bands alone, averaged over about 0.1 eV", "program": "VASP 6.6.1", "values": {"Sommerfeld coefficient": 1.09}, "minus_measured": {"Sommerfeld coefficient": -0.3}, "volume_above_measured_percent": 0.0}]}, "without_a_value": [{"methods": ["OFR2 in VASP"], "why": "Our set-up doesn't run it."}]}